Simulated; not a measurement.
{"formula": "NaH", "space_group": "Fm-3m", "property": "cell", "units": {"volume": "Å³ per atom", "a": "Å"}, "notes": ["The measured volume is a single paper's, mostly at room temperature, and other papers' can differ from it by 1 or 2%.", "A calculated cell leaves out zero-point and thermal expansion, unless its method names them.", "The starting structure is a measured one from the Crystallography Open Database, with 2 atoms in the primitive cell.", "A method without structure_from relaxed the crystal itself. Its time sums all of its runs on this crystal, with any search of magnetic orders. A method with structure_from starts from that ground state, whose runs its time leaves out, and so does one with relaxed_again_from, which then relaxes the crystal by its own method. Runs on elements and free atoms, which many crystals share, are mostly left out too. Machines differ, so like runs' times can differ severalfold. K-points are counted before symmetry."], "measured": [{"quantity": "volume", "value": 14.53, "conditions": "at an unlisted temperature", "source": "Wyckoff, Crystal Structures, volume 1, 1963; COD 9008680"}, {"quantity": "a", "value": 4.88, "conditions": "at an unlisted temperature", "source": "Wyckoff, Crystal Structures, volume 1, 1963; COD 9008680"}], "calculated": {"learned potentials": [{"method": "MACE-MPA-0 (a learned potential that was trained on PBE), at its own relaxed structure and not DFT's", "program": "UPET 0.3.1; MACE 0.3.16; ASE 3.30", "calculation": "a look by learned potentials", "values": {"volume": 14.38}, "minus_measured": {"volume": -0.15}, "vCPU_hours": 0.11, "longest_run": "The learned potentials MACE-MPA-0, PET-MAD, PET-OMat and PET-OMATPES, relaxation in each (2 atoms): 22 s on 4 vCPUs (AMD EPYC)", "time_is_shared_with": ["PET-MAD", "PET-OMATPES", "PET-OMat"]}, {"method": "PET-MAD (a learned potential that was trained on r²SCAN), at its own relaxed structure and not DFT's", "program": "UPET 0.3.1; MACE 0.3.16; ASE 3.30", "calculation": "a look by learned potentials", "values": {"volume": 13.69}, "minus_measured": {"volume": -0.84}, "vCPU_hours": 0.11, "longest_run": "The learned potentials MACE-MPA-0, PET-MAD, PET-OMat and PET-OMATPES, relaxation in each (2 atoms): 22 s on 4 vCPUs (AMD EPYC)", "time_is_shared_with": ["PET-OMATPES", "PET-OMat", "MACE-MPA-0"]}, {"method": "PET-OMat (a learned potential that was trained on PBE), at its own relaxed structure and not DFT's", "program": "UPET 0.3.1; MACE 0.3.16; ASE 3.30", "calculation": "a look by learned potentials", "values": {"volume": 14.12}, "minus_measured": {"volume": -0.41}, "vCPU_hours": 0.11, "longest_run": "The learned potentials MACE-MPA-0, PET-MAD, PET-OMat and PET-OMATPES, relaxation in each (2 atoms): 22 s on 4 vCPUs (AMD EPYC)", "time_is_shared_with": ["PET-MAD", "PET-OMATPES", "MACE-MPA-0"]}, {"method": "PET-OMATPES (a learned potential that was trained on r²SCAN), at its own relaxed structure and not DFT's", "program": "UPET 0.3.1; MACE 0.3.16; ASE 3.30", "calculation": "a look by learned potentials", "values": {"volume": 13.6}, "minus_measured": {"volume": -0.93}, "vCPU_hours": 0.11, "longest_run": "The learned potentials MACE-MPA-0, PET-MAD, PET-OMat and PET-OMATPES, relaxation in each (2 atoms): 22 s on 4 vCPUs (AMD EPYC)", "time_is_shared_with": ["PET-MAD", "PET-OMat", "MACE-MPA-0"]}], "the local density approximation": [{"method": "LDA", "program": "our DFT code", "values": {"volume": 12.9, "a": 4.691}, "minus_measured": {"volume": -1.63, "a": -0.189}, "volume_above_measured_percent": -11.2, "vCPU_hours": 0.0067, "longest_run": "Our DFT code, LDA single point (2 atoms, 7×7×7 k-mesh, spin-polarised): 1 s on 4 vCPUs (Intel Xeon)"}], "GGAs": [{"method": "AM05", "program": "VASP 6.6.1", "values": {"volume": 14.19, "a": 4.842}, "minus_measured": {"volume": -0.34, "a": -0.038}, "volume_above_measured_percent": -2.3}, {"method": "BLYP", "program": "our DFT code", "values": {"volume": 14.23, "a": 4.846}, "minus_measured": {"volume": -0.3, "a": -0.034}, "volume_above_measured_percent": -2.1, "vCPU_hours": 0.0067, "longest_run": "Our DFT code, BLYP single point (2 atoms, 7×7×7 k-mesh, spin-polarised): 1 s on 4 vCPUs (Intel Xeon)"}, {"method": "PBE", "program": "VASP 6.6.1", "values": {"volume": 14.12, "a": 4.834}, "minus_measured": {"volume": -0.41, "a": -0.046}, "volume_above_measured_percent": -2.8}, {"method": "PBE", "program": "our DFT code", "values": {"volume": 14.1, "a": 4.831}, "minus_measured": {"volume": -0.43, "a": -0.049}, "volume_above_measured_percent": -3.0, "vCPU_hours": 0.0056, "longest_run": "Our DFT code, PBE single point (2 atoms, 7×7×7 k-mesh, spin-polarised): 1 s on 4 vCPUs (Intel Xeon)"}, {"method": "PBEsol", "program": "our DFT code", "values": {"volume": 13.74, "a": 4.79}, "minus_measured": {"volume": -0.79, "a": -0.09}, "volume_above_measured_percent": -5.4, "vCPU_hours": 0.0056, "longest_run": "Our DFT code, PBEsol single point (2 atoms, 7×7×7 k-mesh, spin-polarised): 1 s on 4 vCPUs (Intel Xeon)"}, {"method": "PBEsol", "program": "VASP 6.6.1", "values": {"volume": 13.78, "a": 4.795}, "minus_measured": {"volume": -0.75, "a": -0.085}, "volume_above_measured_percent": -5.1}, {"method": "revPBE", "program": "our DFT code", "values": {"volume": 14.87, "a": 4.918}, "minus_measured": {"volume": 0.34, "a": 0.038}, "volume_above_measured_percent": 2.3, "vCPU_hours": 0.0078, "longest_run": "Our DFT code, revPBE relaxation (2 atoms, 7×7×7 k-mesh, 6 steps): 2 s on 4 vCPUs (Intel Xeon)"}, {"method": "RPBE", "program": "our DFT code", "values": {"volume": 14.95, "a": 4.927}, "minus_measured": {"volume": 0.42, "a": 0.047}, "volume_above_measured_percent": 2.9, "vCPU_hours": 0.0078, "longest_run": "Our DFT code, RPBE relaxation (2 atoms, 7×7×7 k-mesh, 6 steps): 2 s on 4 vCPUs (Intel Xeon)"}], "GGAs with dispersion forces": [{"method": "BEEF-vdW", "program": "VASP 6.6.1", "values": {"volume": 14.24, "a": 4.848}, "minus_measured": {"volume": -0.29, "a": -0.032}, "volume_above_measured_percent": -2.0}, {"method": "optB86b-vdW", "program": "VASP 6.6.1", "values": {"volume": 13.93, "a": 4.813}, "minus_measured": {"volume": -0.6, "a": -0.067}, "volume_above_measured_percent": -4.1}, {"method": "optB88-vdW", "program": "VASP 6.6.1", "values": {"volume": 13.75, "a": 4.791}, "minus_measured": {"volume": -0.78, "a": -0.089}, "volume_above_measured_percent": -5.4}, {"method": "PBE+D3", "program": "our DFT code", "values": {"volume": 13.12, "a": 4.718}, "minus_measured": {"volume": -1.41, "a": -0.162}, "volume_above_measured_percent": -9.7, "vCPU_hours": 0.0067, "longest_run": "Our DFT code, PBE+D3 single point (2 atoms, 7×7×7 k-mesh, spin-polarised): 1 s on 4 vCPUs (Intel Xeon)"}, {"method": "rev-vdW-DF2", "program": "VASP 6.6.1", "values": {"volume": 13.92, "a": 4.811}, "minus_measured": {"volume": -0.61, "a": -0.069}, "volume_above_measured_percent": -4.2}, {"method": "revPBE+D3", "program": "our DFT code", "values": {"volume": 12.95, "a": 4.697}, "minus_measured": {"volume": -1.58, "a": -0.183}, "volume_above_measured_percent": -10.8, "vCPU_hours": 0.0078, "longest_run": "Our DFT code, revPBE+D3 single point (2 atoms, 7×7×7 k-mesh, spin-polarised): 1 s on 4 vCPUs (Intel Xeon)"}, {"method": "rVV10", "program": "VASP 6.6.1", "values": {"volume": 13.67, "a": 4.782}, "minus_measured": {"volume": -0.86, "a": -0.098}, "volume_above_measured_percent": -5.9}, {"method": "vdW-DF-cx", "program": "VASP 6.6.1", "values": {"volume": 14.41, "a": 4.867}, "minus_measured": {"volume": -0.12, "a": -0.013}, "volume_above_measured_percent": -0.8}, {"method": "vdW-DF2", "program": "VASP 6.6.1", "values": {"volume": 13.89, "a": 4.808}, "minus_measured": {"volume": -0.64, "a": -0.072}, "volume_above_measured_percent": -4.4}, {"method": "vdW-DF3-opt2", "program": "VASP 6.6.1", "values": {"volume": 13.73, "a": 4.789}, "minus_measured": {"volume": -0.8, "a": -0.091}, "volume_above_measured_percent": -5.5}], "meta-GGAs": [{"method": "LAK", "program": "VASP 6.6.1", "values": {"volume": 13.32, "a": 4.741}, "minus_measured": {"volume": -1.21, "a": -0.139}, "volume_above_measured_percent": -8.3}, {"method": "MS2", "program": "VASP 6.6.1", "values": {"volume": 13.56, "a": 4.77}, "minus_measured": {"volume": -0.97, "a": -0.11}, "volume_above_measured_percent": -6.6}, {"method": "OFR2", "program": "VASP 6.6.1", "values": {"volume": 13.53, "a": 4.765}, "minus_measured": {"volume": -1.0, "a": -0.115}, "volume_above_measured_percent": -6.9}, {"method": "revTPSS", "program": "VASP 6.6.1", "values": {"volume": 13.83, "a": 4.801}, "minus_measured": {"volume": -0.7, "a": -0.079}, "volume_above_measured_percent": -4.8}, {"method": "r²SCAN", "program": "our DFT code", "values": {"volume": 13.77, "a": 4.794}, "minus_measured": {"volume": -0.76, "a": -0.086}, "volume_above_measured_percent": -5.2, "vCPU_hours": 0.0056, "longest_run": "Our DFT code, r²SCAN single point (2 atoms, 7×7×7 k-mesh, spin-polarised): 1 s on 4 vCPUs (Intel Xeon)"}, {"method": "r²SCAN", "program": "VASP 6.6.1", "values": {"volume": 13.65, "a": 4.779}, "minus_measured": {"volume": -0.88, "a": -0.101}, "volume_above_measured_percent": -6.1}, {"method": "r²SCAN", "program": "ABINIT 10.8.3", "values": {"volume": 13.88, "a": 4.806}, "minus_measured": {"volume": -0.65, "a": -0.074}, "volume_above_measured_percent": -4.5}, {"method": "r²SCAN+D3", "program": "our DFT code", "values": {"volume": 13.31, "a": 4.74}, "minus_measured": {"volume": -1.22, "a": -0.14}, "volume_above_measured_percent": -8.4, "vCPU_hours": 0.0089, "longest_run": "Our DFT code, r²SCAN+D3 single point (2 atoms, 7×7×7 k-mesh, spin-polarised): 2 s on 4 vCPUs (Intel Xeon)"}, {"method": "r²SCAN+D4", "program": "our DFT code", "values": {"volume": 13.66, "a": 4.781}, "minus_measured": {"volume": -0.87, "a": -0.099}, "volume_above_measured_percent": -6.0, "vCPU_hours": 0.0078, "longest_run": "Our DFT code, r²SCAN+D4 single point (2 atoms, 7×7×7 k-mesh, spin-polarised): 2 s on 4 vCPUs (Intel Xeon)"}, {"method": "r²SCAN+rVV10", "program": "our DFT code", "values": {"volume": 13.63, "a": 4.778}, "minus_measured": {"volume": -0.9, "a": -0.102}, "volume_above_measured_percent": -6.1, "vCPU_hours": 0.0089, "longest_run": "Our DFT code, r²SCAN+rVV10 single point (2 atoms, 7×7×7 k-mesh, spin-polarised): 3 s on 4 vCPUs (Intel Xeon)"}, {"method": "SCAN", "program": "VASP 6.6.1", "values": {"volume": 13.35, "a": 4.744}, "minus_measured": {"volume": -1.18, "a": -0.136}, "volume_above_measured_percent": -8.1}], "hybrid functionals": [{"method": "B3LYP", "program": "our DFT code", "values": {"volume": 13.89, "a": 4.808}, "minus_measured": {"volume": -0.64, "a": -0.072}, "volume_above_measured_percent": -4.4, "vCPU_hours": 0.092, "longest_run": "Our DFT code, B3LYP relaxation (2 atoms, 5×5×5 k-mesh, 3 steps): 16 s on 16 vCPUs (Intel Xeon)"}, {"method": "HSE06", "program": "our DFT code", "values": {"volume": 13.86, "a": 4.804}, "minus_measured": {"volume": -0.67, "a": -0.076}, "volume_above_measured_percent": -4.6, "vCPU_hours": 0.07, "longest_run": "Our DFT code, HSE06 relaxation (2 atoms, 5×5×5 k-mesh, 3 steps): 12 s on 16 vCPUs (AMD EPYC)"}, {"method": "HSE06", "program": "VASP 6.6.1", "values": {"volume": 13.92, "a": 4.811}, "minus_measured": {"volume": -0.61, "a": -0.069}, "volume_above_measured_percent": -4.2}, {"method": "HSE06+D3", "program": "our DFT code", "values": {"volume": 12.61, "a": 4.655}, "minus_measured": {"volume": -1.92, "a": -0.225}, "volume_above_measured_percent": -13.2, "vCPU_hours": 0.041, "longest_run": "Our DFT code, HSE06+D3 relaxation (2 atoms, 5×5×5 k-mesh, 4 steps): 4 s on 16 vCPUs (AMD EPYC)"}, {"method": "HSEsol", "program": "our DFT code", "values": {"volume": 13.64, "a": 4.778}, "minus_measured": {"volume": -0.89, "a": -0.102}, "volume_above_measured_percent": -6.1, "vCPU_hours": 0.083, "longest_run": "Our DFT code, HSEsol relaxation (2 atoms, 5×5×5 k-mesh, 3 steps): 15 s on 16 vCPUs (Intel Xeon)"}, {"method": "PBE0", "program": "our DFT code", "values": {"volume": 13.87, "a": 4.805}, "minus_measured": {"volume": -0.66, "a": -0.075}, "volume_above_measured_percent": -4.5, "vCPU_hours": 0.03, "longest_run": "Our DFT code, PBE0 relaxation (2 atoms, 5×5×5 k-mesh, 3 steps): 3 s on 16 vCPUs (Intel Xeon)"}, {"method": "r²SCAN0", "program": "our DFT code", "values": {"volume": 13.68, "a": 4.783}, "minus_measured": {"volume": -0.85, "a": -0.097}, "volume_above_measured_percent": -5.8, "vCPU_hours": 0.079, "longest_run": "Our DFT code, r²SCAN0 relaxation (2 atoms, 5×5×5 k-mesh, 3 steps): 13 s on 16 vCPUs (AMD EPYC)"}, {"method": "r²SCANh", "program": "our DFT code", "values": {"volume": 13.77, "a": 4.794}, "minus_measured": {"volume": -0.76, "a": -0.086}, "volume_above_measured_percent": -5.2, "vCPU_hours": 0.038, "longest_run": "Our DFT code, r²SCANh relaxation (2 atoms, 5×5×5 k-mesh, 2 steps): 4 s on 16 vCPUs (Intel Xeon)"}]}, "without_a_value": [{"methods": ["r²SCAN-L in VASP"], "why": "Our set-up doesn't run it."}]}